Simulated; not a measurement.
{"formula": "K2S", "space_group": "Fm-3m", "property": "formation and cohesive energy", "units": {"formation energy": "eV per atom", "cohesive energy": "eV per atom"}, "notes": ["A measured enthalpy of formation is usually for about 298 K, and from the elements in their standard states. It includes zero-point motion and the heat that the compound and its elements take up from 0 K, which a calculated formation energy leaves out.", "The measured volume is a single paper's, mostly at room temperature, and other papers' can differ from it by 1 or 2%.", "Where a quantity has two measured values, the differences are from the first that is of the same thing as the calculation.", "The starting structure is a measured one from the Crystallography Open Database, with 3 atoms in the primitive cell.", "A method without structure_from relaxed the crystal itself. Its time sums all of its runs on this crystal, with any search of magnetic orders. A method with structure_from starts from that ground state, whose runs its time leaves out, and so does one with relaxed_again_from, which then relaxes the crystal by its own method. Runs on elements and free atoms, which many crystals share, are mostly left out too. Machines differ, so like runs' times can differ severalfold. K-points are counted before symmetry."], "measured": [{"quantity": "enthalpy of formation", "value": -1.315, "conditions": "at 298 K, from a table of recommended values, taken here to be of the form with space group Fm-3m", "source": "assessed by Wagman et al., NBS Technical Note 270-8, 1981"}, {"quantity": "enthalpy of formation", "value": -1.403, "conditions": "at 298 K, by fluorine bomb calorimetry, taken here to be of the form with space group Fm-3m", "source": "quoted by Wikipedia"}, {"quantity": "cohesive energy", "value": 2.89, "conditions": "as an enthalpy, which we made from the first enthalpy of formation above and the elements' measured enthalpies of atomisation at 298 K", "source": "for the elements, Cox et al., CODATA Key Values for Thermodynamics, 1989", "remark": "Vibrations, and the free atoms' spin–orbit coupling, usually put such a value below the cohesive energy that is calculated without them, most of all with light or with heavy elements."}], "calculated": {"learned potentials": [{"method": "MACE-MPA-0 (a learned potential that was trained on PBE), at its own relaxed structure and not DFT's", "program": "UPET 0.3.1; MACE 0.3.16; ASE 3.30", "values": {"formation energy": -1.058}, "minus_measured": {"formation energy": 0.257}, "vCPU_hours": 0.31, "longest_run": "The learned potentials MACE-MPA-0, PET-MAD, PET-OMat and PET-OMATPES, relaxation in each (32 atoms): 1.9 min on 4 vCPUs (AMD EPYC)", "time_is_shared_with": ["PET-MAD", "PET-OMATPES", "PET-OMat"]}, {"method": "PET-MAD (a learned potential that was trained on r²SCAN), at its own relaxed structure and not DFT's", "program": "UPET 0.3.1; MACE 0.3.16; ASE 3.30", "values": {"formation energy": -1.283}, "minus_measured": {"formation energy": 0.032}, "vCPU_hours": 0.31, "longest_run": "The learned potentials MACE-MPA-0, PET-MAD, PET-OMat and PET-OMATPES, relaxation in each (32 atoms): 1.9 min on 4 vCPUs (AMD EPYC)", "time_is_shared_with": ["PET-OMATPES", "PET-OMat", "MACE-MPA-0"]}, {"method": "PET-OMat (a learned potential that was trained on PBE), at its own relaxed structure and not DFT's", "program": "UPET 0.3.1; MACE 0.3.16; ASE 3.30", "values": {"formation energy": -1.062}, "minus_measured": {"formation energy": 0.253}, "vCPU_hours": 0.31, "longest_run": "The learned potentials MACE-MPA-0, PET-MAD, PET-OMat and PET-OMATPES, relaxation in each (32 atoms): 1.9 min on 4 vCPUs (AMD EPYC)", "time_is_shared_with": ["PET-MAD", "PET-OMATPES", "MACE-MPA-0"]}, {"method": "PET-OMATPES (a learned potential that was trained on r²SCAN), at its own relaxed structure and not DFT's", "program": "UPET 0.3.1; MACE 0.3.16; ASE 3.30", "values": {"formation energy": -1.315}, "minus_measured": {"formation energy": 0.0}, "vCPU_hours": 0.31, "longest_run": "The learned potentials MACE-MPA-0, PET-MAD, PET-OMat and PET-OMATPES, relaxation in each (32 atoms): 1.9 min on 4 vCPUs (AMD EPYC)", "time_is_shared_with": ["PET-MAD", "PET-OMat", "MACE-MPA-0"]}], "the local density approximation": [{"method": "LDA", "program": "our DFT code", "notes": ["Its PAW files were made for PBE, and in tests two programs' LDA formation energies typically differed by 0.01 eV per atom, and by 0.02 in oxides."], "values": {"formation energy": -1.15}, "minus_measured": {"formation energy": 0.165}, "volume_above_measured_percent": -8.0, "vCPU_hours": 0.0078, "longest_run": "Our DFT code, LDA single point (3 atoms, 5×5×5 k-mesh, spin-polarised): 2 s on 4 vCPUs (Intel Xeon)"}], "GGAs": [{"method": "BLYP", "program": "our DFT code", "values": {"formation energy": -1.204}, "minus_measured": {"formation energy": 0.111}, "volume_above_measured_percent": 7.3, "vCPU_hours": 0.0078, "longest_run": "Our DFT code, BLYP relaxation (3 atoms, 5×5×5 k-mesh, 5 steps): 2 s on 4 vCPUs (AMD EPYC)"}, {"method": "PBE", "program": "VASP 6.6.1", "values": {"formation energy": -1.076}, "minus_measured": {"formation energy": 0.239}, "volume_above_measured_percent": 2.7}, {"method": "PBE", "program": "our DFT code", "values": {"formation energy": -1.078}, "minus_measured": {"formation energy": 0.237}, "volume_above_measured_percent": 2.9, "vCPU_hours": 0.0089, "longest_run": "Our DFT code, PBE relaxation (3 atoms, 5×5×5 k-mesh, 4 steps): 4 s on 4 vCPUs (AMD EPYC)"}, {"method": "PBEsol", "program": "our DFT code", "values": {"formation energy": -1.081}, "minus_measured": {"formation energy": 0.234}, "volume_above_measured_percent": -2.2, "vCPU_hours": 0.0067, "longest_run": "Our DFT code, PBEsol relaxation (3 atoms, 5×5×5 k-mesh, 4 steps): 2 s on 4 vCPUs (AMD EPYC)"}, {"method": "PBEsol", "program": "VASP 6.6.1", "values": {"formation energy": -1.081}, "minus_measured": {"formation energy": 0.234}, "volume_above_measured_percent": -2.3}, {"method": "revPBE", "program": "our DFT code", "values": {"formation energy": -1.032}, "minus_measured": {"formation energy": 0.283}, "volume_above_measured_percent": 8.5, "vCPU_hours": 0.01, "longest_run": "Our DFT code, revPBE relaxation (3 atoms, 5×5×5 k-mesh, 5 steps): 2 s on 4 vCPUs (AMD EPYC)"}, {"method": "RPBE", "program": "our DFT code", "values": {"formation energy": -1.027}, "minus_measured": {"formation energy": 0.288}, "volume_above_measured_percent": 9.8, "vCPU_hours": 0.012, "longest_run": "Our DFT code, RPBE relaxation (3 atoms, 5×5×5 k-mesh, 5 steps): 4 s on 4 vCPUs (Intel Xeon)"}], "GGAs with dispersion forces": [{"method": "BEEF-vdW", "program": "VASP 6.6.1", "values": {"formation energy": -1.13}, "minus_measured": {"formation energy": 0.185}, "volume_above_measured_percent": 5.4}, {"method": "optB86b-vdW", "program": "VASP 6.6.1", "values": {"formation energy": -1.166}, "minus_measured": {"formation energy": 0.149}, "volume_above_measured_percent": -1.5}, {"method": "optB88-vdW", "program": "VASP 6.6.1", "values": {"formation energy": -1.231}, "minus_measured": {"formation energy": 0.084}, "volume_above_measured_percent": -1.5}, {"method": "PBE+D3", "program": "our DFT code", "values": {"formation energy": -1.149}, "minus_measured": {"formation energy": 0.166}, "volume_above_measured_percent": -2.3, "vCPU_hours": 0.012, "longest_run": "Our DFT code, PBE+D3 relaxation (3 atoms, 5×5×5 k-mesh, 4 steps): 5 s on 4 vCPUs (AMD EPYC)"}, {"method": "rev-vdW-DF2", "program": "VASP 6.6.1", "values": {"formation energy": -1.152}, "minus_measured": {"formation energy": 0.163}, "volume_above_measured_percent": -0.8}, {"method": "revPBE+D3", "program": "our DFT code", "values": {"formation energy": -1.165}, "minus_measured": {"formation energy": 0.15}, "volume_above_measured_percent": -1.2, "vCPU_hours": 0.0078, "longest_run": "Our DFT code, revPBE+D3 relaxation (3 atoms, 5×5×5 k-mesh, 4 steps): 2 s on 4 vCPUs (AMD EPYC)"}, {"method": "rVV10", "program": "VASP 6.6.1", "values": {"formation energy": -1.181}, "minus_measured": {"formation energy": 0.134}, "volume_above_measured_percent": -0.6}, {"method": "vdW-DF-cx", "program": "VASP 6.6.1", "values": {"formation energy": -1.13}, "minus_measured": {"formation energy": 0.185}, "volume_above_measured_percent": -0.7}, {"method": "vdW-DF2", "program": "VASP 6.6.1", "values": {"formation energy": -1.3}, "minus_measured": {"formation energy": 0.015}, "volume_above_measured_percent": 4.3}, {"method": "vdW-DF3-opt2", "program": "VASP 6.6.1", "values": {"formation energy": -1.155}, "minus_measured": {"formation energy": 0.16}, "volume_above_measured_percent": -2.1}, {"method": "BEEF-vdW, with its ensemble's spread", "program": "VASP 6.6.1", "relaxed_again_from": "r²SCAN+rVV10", "uncertainty_of_the_calculation": {"formation energy": 0.18}, "values": {"formation energy": -1.13}, "minus_measured": {"formation energy": 0.185}}], "meta-GGAs": [{"method": "LAK", "program": "VASP 6.6.1", "values": {"formation energy": -1.3}, "minus_measured": {"formation energy": 0.015}, "volume_above_measured_percent": -0.8}, {"method": "MS2", "program": "VASP 6.6.1", "values": {"formation energy": -1.172}, "minus_measured": {"formation energy": 0.143}, "volume_above_measured_percent": -0.3}, {"method": "revTPSS", "program": "VASP 6.6.1", "notes": ["In our tests this functional took one or more elements, which it isn't run on, to energies that seem too low by over 0.1 eV per atom. A compound could do the same."], "values": {"formation energy": -1.122}, "minus_measured": {"formation energy": 0.193}, "volume_above_measured_percent": 2.5}, {"method": "r²SCAN", "program": "our DFT code", "values": {"formation energy": -1.264, "cohesive energy": 2.82}, "minus_measured": {"formation energy": 0.051, "cohesive energy": -0.07}, "volume_above_measured_percent": 0.6, "vCPU_hours": 0.01, "longest_run": "Our DFT code, r²SCAN single point (3 atoms, 5×5×5 k-mesh, spin-polarised): 3 s on 4 vCPUs (AMD EPYC)"}, {"method": "r²SCAN", "program": "VASP 6.6.1", "values": {"formation energy": -1.269, "cohesive energy": 2.81}, "minus_measured": {"formation energy": 0.046, "cohesive energy": -0.08}, "volume_above_measured_percent": 0.4}, {"method": "r²SCAN", "program": "ABINIT 10.8.3", "values": {"formation energy": -1.266}, "minus_measured": {"formation energy": 0.049}, "volume_above_measured_percent": 1.0}, {"method": "r²SCAN+D3", "program": "our DFT code", "values": {"formation energy": -1.297}, "minus_measured": {"formation energy": 0.018}, "volume_above_measured_percent": -1.9, "vCPU_hours": 0.019, "longest_run": "Our DFT code, r²SCAN+D3 single point (3 atoms, 5×5×5 k-mesh, spin-polarised): 8 s on 4 vCPUs (AMD EPYC)"}, {"method": "r²SCAN+D4", "program": "our DFT code", "values": {"formation energy": -1.255}, "minus_measured": {"formation energy": 0.06}, "volume_above_measured_percent": -0.4, "vCPU_hours": 0.011, "longest_run": "Our DFT code, r²SCAN+D4 single point (3 atoms, 5×5×5 k-mesh, spin-polarised): 3 s on 4 vCPUs (AMD EPYC)"}, {"method": "r²SCAN+rVV10", "program": "our DFT code", "values": {"formation energy": -1.27, "cohesive energy": 2.91}, "minus_measured": {"formation energy": 0.045, "cohesive energy": 0.02}, "volume_above_measured_percent": -1.3, "vCPU_hours": 0.021, "longest_run": "Our DFT code, r²SCAN+rVV10 relaxation (3 atoms, 5×5×5 k-mesh, 4 steps): 7 s on 4 vCPUs (AMD EPYC)"}, {"method": "r²SCAN-L", "program": "VASP 6.6.1", "notes": ["In our tests this functional took one or more elements, which it isn't run on, to energies that seem too low by over 0.1 eV per atom. A compound could do the same."], "values": {"formation energy": -1.217}, "minus_measured": {"formation energy": 0.098}, "volume_above_measured_percent": -1.3}, {"method": "SCAN", "program": "VASP 6.6.1", "values": {"formation energy": -1.279}, "minus_measured": {"formation energy": 0.036}, "volume_above_measured_percent": -0.9}], "hybrid functionals": [{"method": "B3LYP", "program": "our DFT code", "values": {"formation energy": -1.286}, "minus_measured": {"formation energy": 0.029}, "volume_above_measured_percent": 4.4, "vCPU_hours": 0.16, "longest_run": "Our DFT code, B3LYP relaxation (3 atoms, 4×4×4 k-mesh, 4 steps): 24 s on 16 vCPUs (AMD EPYC)"}, {"method": "HSE06", "program": "our DFT code", "values": {"formation energy": -1.149}, "minus_measured": {"formation energy": 0.166}, "volume_above_measured_percent": 1.0, "vCPU_hours": 0.066, "longest_run": "Our DFT code, HSE06 relaxation (3 atoms, 4×4×4 k-mesh, 3 steps): 7 s on 16 vCPUs (AMD EPYC)"}, {"method": "HSE06", "program": "VASP 6.6.1", "values": {"formation energy": -1.147}, "minus_measured": {"formation energy": 0.168}, "volume_above_measured_percent": 1.0}, {"method": "HSE06+D3", "program": "our DFT code", "values": {"formation energy": -1.265}, "minus_measured": {"formation energy": 0.05}, "volume_above_measured_percent": -6.0, "vCPU_hours": 0.18, "longest_run": "Our DFT code, HSE06 single point with band energies (3 atoms, 5×5×5 k-mesh, bands at 1 k-point): 22 s on 16 vCPUs (AMD EPYC)"}, {"method": "HSEsol", "program": "our DFT code", "values": {"formation energy": -1.165}, "minus_measured": {"formation energy": 0.15}, "volume_above_measured_percent": -2.5, "vCPU_hours": 0.088, "longest_run": "Our DFT code, HSEsol relaxation (3 atoms, 4×4×4 k-mesh, 4 steps): 9 s on 16 vCPUs (AMD EPYC)"}, {"method": "PBE0", "program": "our DFT code", "values": {"formation energy": -1.166}, "minus_measured": {"formation energy": 0.149}, "volume_above_measured_percent": 0.6, "vCPU_hours": 0.087, "longest_run": "Our DFT code, PBE0 relaxation (3 atoms, 4×4×4 k-mesh, 2 steps): 11 s on 16 vCPUs (AMD EPYC)"}, {"method": "r²SCAN0", "program": "our DFT code", "values": {"formation energy": -1.287}, "minus_measured": {"formation energy": 0.028}, "volume_above_measured_percent": 0.2, "vCPU_hours": 0.07, "longest_run": "Our DFT code, r²SCAN0 relaxation (3 atoms, 4×4×4 k-mesh, 3 steps): 8 s on 16 vCPUs (AMD EPYC)"}, {"method": "r²SCANh", "program": "our DFT code", "values": {"formation energy": -1.273}, "minus_measured": {"formation energy": 0.042}, "volume_above_measured_percent": 0.6, "vCPU_hours": 0.078, "longest_run": "Our DFT code, r²SCANh relaxation (3 atoms, 4×4×4 k-mesh, 2 steps): 8 s on 16 vCPUs (AMD EPYC)"}], "the RPA": [{"method": "RPA", "program": "VASP 6.6.1", "structure_from": "r²SCAN+rVV10", "uncertainty_of_the_calculation": {"formation energy": 0.03}, "notes": ["The RPA's orbitals, r²SCAN's and not PBEsol's, were chosen here partly because they matched measured energies and volumes slightly better, in tests that may have included this crystal."], "values": {"formation energy": -1.27}, "minus_measured": {"formation energy": 0.04}}], "quantum Monte Carlo and coupled clusters": [{"method": "AFQMC", "program": "Our DFT code; VASP 6.6.1", "structure_from": "r²SCAN+rVV10", "uncertainty_of_the_calculation": {"cohesive energy": 0.06}, "notes": ["Our DFT code calculated the energy by auxiliary-field quantum Monte Carlo (AFQMC) for the structure that r²SCAN+rVV10 relaxed, in a supercell of 12 atoms at one k-point, with a basis made from PBEsol's orbitals. VASP carried it to the infinite crystal by the random-phase approximation (RPA) on Hartree–Fock orbitals."], "values": {"cohesive energy": 2.84}, "minus_measured": {"cohesive energy": -0.05}}, {"method": "diffusion Monte Carlo", "program": "QMCPACK 4.4.0; Quantum ESPRESSO 7.5", "structure_from": "r²SCAN+rVV10", "uncertainty_of_the_calculation": {"cohesive energy": 0.09}, "values": {"cohesive energy": 2.88}, "minus_measured": {"cohesive energy": -0.01}}]}, "without_a_value": [{"methods": ["AM05 in VASP"], "why": "It ran, and gave no value of this that we count. Its report says: Elemental S couldn't be calculated in AM05, so there is no formation energy."}, {"methods": ["OFR2 in VASP"], "why": "Our set-up doesn't run it."}]}